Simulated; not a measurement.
{"formula": "ZrAl3", "space_group": "I4/mmm", "property": "formation and cohesive energy", "units": {"formation energy": "eV per atom", "cohesive energy": "eV per atom"}, "notes": ["A measured enthalpy of formation is usually for about 298 K, and from the elements in their standard states. It includes zero-point motion and the heat that the compound and its elements take up from 0 K, which a calculated formation energy leaves out.", "The measured volume is a single paper's, mostly at room temperature, and other papers' can differ from it by 1 or 2%.", "The starting structure is a measured one from the Crystallography Open Database, with 8 atoms in the primitive cell.", "A method without structure_from relaxed the crystal itself. Its time sums all of its runs on this crystal, with any search of magnetic orders. A method with structure_from starts from that ground state, whose runs its time leaves out, and so does one with relaxed_again_from, which then relaxes the crystal by its own method. Runs on elements and free atoms, which many crystals share, are mostly left out too. Machines differ, so like runs' times can differ severalfold. K-points are counted before symmetry."], "measured": [{"quantity": "enthalpy of formation", "value": -0.535, "conditions": "at 298 K, by solution calorimetry, taken here to be of the form with space group I4/mmm", "source": "Maciąg, Journal of Thermal Analysis and Calorimetry, 2018"}, {"quantity": "cohesive energy", "value": 4.65, "conditions": "as an enthalpy, which we made from the first enthalpy of formation above and the elements' measured enthalpies of atomisation at 298 K", "source": "for the elements, McBride et al., NASA Glenn Coefficients for Calculating Thermodynamic Properties of Individual Species, 2002; Cox et al., CODATA Key Values for Thermodynamics, 1989", "remark": "Vibrations, and the free atoms' spin–orbit coupling, usually put such a value below the cohesive energy that is calculated without them, most of all with light or with heavy elements."}], "calculated": {"learned potentials": [{"method": "MACE-MPA-0 (a learned potential that was trained on PBE), at its own relaxed structure and not DFT's", "program": "UPET 0.3.1; MACE 0.3.16; ASE 3.30", "values": {"formation energy": -0.476}, "minus_measured": {"formation energy": 0.059}, "vCPU_hours": 0.21, "longest_run": "The learned potentials MACE-MPA-0, PET-MAD, PET-OMat and PET-OMATPES, relaxation in each (8 atoms): 30 s on 4 vCPUs (Intel Xeon)", "time_is_shared_with": ["PET-MAD", "PET-OMATPES", "PET-OMat"]}, {"method": "PET-MAD (a learned potential that was trained on r²SCAN), at its own relaxed structure and not DFT's", "program": "UPET 0.3.1; MACE 0.3.16; ASE 3.30", "values": {"formation energy": -0.514}, "minus_measured": {"formation energy": 0.021}, "vCPU_hours": 0.21, "longest_run": "The learned potentials MACE-MPA-0, PET-MAD, PET-OMat and PET-OMATPES, relaxation in each (8 atoms): 30 s on 4 vCPUs (Intel Xeon)", "time_is_shared_with": ["PET-OMATPES", "PET-OMat", "MACE-MPA-0"]}, {"method": "PET-OMat (a learned potential that was trained on PBE), at its own relaxed structure and not DFT's", "program": "UPET 0.3.1; MACE 0.3.16; ASE 3.30", "values": {"formation energy": -0.475}, "minus_measured": {"formation energy": 0.06}, "vCPU_hours": 0.21, "longest_run": "The learned potentials MACE-MPA-0, PET-MAD, PET-OMat and PET-OMATPES, relaxation in each (8 atoms): 30 s on 4 vCPUs (Intel Xeon)", "time_is_shared_with": ["PET-MAD", "PET-OMATPES", "MACE-MPA-0"]}, {"method": "PET-OMATPES (a learned potential that was trained on r²SCAN), at its own relaxed structure and not DFT's", "program": "UPET 0.3.1; MACE 0.3.16; ASE 3.30", "values": {"formation energy": -0.523}, "minus_measured": {"formation energy": 0.012}, "vCPU_hours": 0.21, "longest_run": "The learned potentials MACE-MPA-0, PET-MAD, PET-OMat and PET-OMATPES, relaxation in each (8 atoms): 30 s on 4 vCPUs (Intel Xeon)", "time_is_shared_with": ["PET-MAD", "PET-OMat", "MACE-MPA-0"]}], "the local density approximation": [{"method": "LDA", "program": "our DFT code", "notes": ["Its PAW files were made for PBE, and in tests two programs' LDA formation energies typically differed by 0.01 eV per atom, and by 0.02 in oxides."], "values": {"formation energy": -0.512}, "minus_measured": {"formation energy": 0.023}, "volume_above_measured_percent": -3.6, "vCPU_hours": 0.04, "longest_run": "Our DFT code, LDA single point with band energies (8 atoms, 400 k-points, bands at 157 k-points): 12 s on 4 vCPUs (Intel Xeon)"}], "GGAs": [{"method": "BLYP", "program": "our DFT code", "values": {"formation energy": -0.478}, "minus_measured": {"formation energy": 0.057}, "volume_above_measured_percent": 4.8, "vCPU_hours": 0.043, "longest_run": "Our DFT code, BLYP single point (8 atoms, 576 k-points): 8 s on 4 vCPUs (Intel Xeon)"}, {"method": "PBE", "program": "VASP 6.6.1", "values": {"formation energy": -0.492}, "minus_measured": {"formation energy": 0.043}, "volume_above_measured_percent": 1.1}, {"method": "PBE", "program": "our DFT code", "values": {"formation energy": -0.489}, "minus_measured": {"formation energy": 0.046}, "volume_above_measured_percent": 1.1, "vCPU_hours": 0.043, "longest_run": "Our DFT code, PBE single point (8 atoms, 576 k-points): 11 s on 4 vCPUs (Intel Xeon)"}, {"method": "PBEsol", "program": "our DFT code", "values": {"formation energy": -0.502}, "minus_measured": {"formation energy": 0.033}, "volume_above_measured_percent": -1.3, "vCPU_hours": 0.039, "longest_run": "Our DFT code, PBEsol single point with band energies (8 atoms, 400 k-points, bands at 157 k-points): 12 s on 4 vCPUs (Intel Xeon)"}, {"method": "PBEsol", "program": "VASP 6.6.1", "values": {"formation energy": -0.504}, "minus_measured": {"formation energy": 0.031}, "volume_above_measured_percent": -1.2}, {"method": "revPBE", "program": "our DFT code", "values": {"formation energy": -0.482}, "minus_measured": {"formation energy": 0.053}, "volume_above_measured_percent": 2.6, "vCPU_hours": 0.056, "longest_run": "Our DFT code, revPBE single point with band energies (8 atoms, 400 k-points, bands at 157 k-points): 13 s on 4 vCPUs (Intel Xeon)"}, {"method": "RPBE", "program": "our DFT code", "values": {"formation energy": -0.48}, "minus_measured": {"formation energy": 0.055}, "volume_above_measured_percent": 3.1, "vCPU_hours": 0.05, "longest_run": "Our DFT code, RPBE relaxation (8 atoms, 243 k-points, 6 steps): 11 s on 4 vCPUs (Intel Xeon)"}], "GGAs with dispersion forces": [{"method": "BEEF-vdW", "program": "VASP 6.6.1", "values": {"formation energy": -0.493}, "minus_measured": {"formation energy": 0.042}, "volume_above_measured_percent": 0.8}, {"method": "optB86b-vdW", "program": "VASP 6.6.1", "values": {"formation energy": -0.5}, "minus_measured": {"formation energy": 0.035}, "volume_above_measured_percent": 0.2}, {"method": "optB88-vdW", "program": "VASP 6.6.1", "values": {"formation energy": -0.499}, "minus_measured": {"formation energy": 0.036}, "volume_above_measured_percent": 1.2}, {"method": "PBE+D3", "program": "our DFT code", "values": {"formation energy": -0.507}, "minus_measured": {"formation energy": 0.028}, "volume_above_measured_percent": -2.6, "vCPU_hours": 0.044, "longest_run": "Our DFT code, PBE+D3 single point with band energies (8 atoms, 400 k-points, bands at 157 k-points): 12 s on 4 vCPUs (Intel Xeon)"}, {"method": "rev-vdW-DF2", "program": "VASP 6.6.1", "values": {"formation energy": -0.5}, "minus_measured": {"formation energy": 0.035}, "volume_above_measured_percent": 0.3}, {"method": "revPBE+D3", "program": "our DFT code", "values": {"formation energy": -0.515}, "minus_measured": {"formation energy": 0.02}, "volume_above_measured_percent": -4.4, "vCPU_hours": 0.043, "longest_run": "Our DFT code, revPBE+D3 single point with band energies (8 atoms, 400 k-points, bands at 157 k-points): 11 s on 4 vCPUs (Intel Xeon)"}, {"method": "rVV10", "program": "VASP 6.6.1", "values": {"formation energy": -0.48}, "minus_measured": {"formation energy": 0.055}, "volume_above_measured_percent": 1.3}, {"method": "vdW-DF-cx", "program": "VASP 6.6.1", "values": {"formation energy": -0.501}, "minus_measured": {"formation energy": 0.034}, "volume_above_measured_percent": -0.3}, {"method": "vdW-DF2", "program": "VASP 6.6.1", "values": {"formation energy": -0.471}, "minus_measured": {"formation energy": 0.064}, "volume_above_measured_percent": 4.6}, {"method": "vdW-DF3-opt2", "program": "VASP 6.6.1", "values": {"formation energy": -0.502}, "minus_measured": {"formation energy": 0.033}, "volume_above_measured_percent": -0.1}, {"method": "BEEF-vdW, with its ensemble's spread", "program": "VASP 6.6.1", "relaxed_again_from": "r²SCAN", "uncertainty_of_the_calculation": {"formation energy": 0.02}, "values": {"formation energy": -0.493}, "minus_measured": {"formation energy": 0.042}}], "meta-GGAs": [{"method": "LAK", "program": "VASP 6.6.1", "values": {"formation energy": -0.519}, "minus_measured": {"formation energy": 0.016}, "volume_above_measured_percent": 1.4}, {"method": "MS2", "program": "VASP 6.6.1", "values": {"formation energy": -0.51}, "minus_measured": {"formation energy": 0.025}, "volume_above_measured_percent": -0.5}, {"method": "OFR2", "program": "VASP 6.6.1", "notes": ["In our tests this functional took one or more elements, which it isn't run on, to energies that seem too low by over 0.1 eV per atom. A compound could do the same."], "values": {"formation energy": -0.508}, "minus_measured": {"formation energy": 0.027}, "volume_above_measured_percent": -0.9}, {"method": "revTPSS", "program": "VASP 6.6.1", "notes": ["In our tests this functional took one or more elements, which it isn't run on, to energies that seem too low by over 0.1 eV per atom. A compound could do the same."], "values": {"formation energy": -0.506}, "minus_measured": {"formation energy": 0.029}, "volume_above_measured_percent": -0.9}, {"method": "r²SCAN", "program": "our DFT code", "notes": ["Its formation energy is from ω-Zr (space group P6/mmm, lower in r²SCAN than its usual form) and fcc Al (space group Fm-3m)."], "values": {"formation energy": -0.525, "cohesive energy": 4.64}, "minus_measured": {"formation energy": 0.01, "cohesive energy": -0.01}, "volume_above_measured_percent": -0.2, "vCPU_hours": 0.037, "longest_run": "Our DFT code, r²SCAN single point with band energies (8 atoms, 400 k-points, bands at 157 k-points): 9 s on 4 vCPUs (AMD EPYC 9R45)"}, {"method": "r²SCAN", "program": "VASP 6.6.1", "notes": ["Its formation energy is from ω-Zr (space group P6/mmm, lower in r²SCAN than its usual form) and fcc Al (space group Fm-3m)."], "values": {"formation energy": -0.525, "cohesive energy": 4.65}, "minus_measured": {"formation energy": 0.01, "cohesive energy": 0.0}, "volume_above_measured_percent": -0.4}, {"method": "r²SCAN", "program": "ABINIT 10.8.3", "notes": ["Its formation energy is from ω-Zr (space group P6/mmm, lower in r²SCAN than its usual form) and fcc Al (space group Fm-3m)."], "values": {"formation energy": -0.531}, "minus_measured": {"formation energy": 0.004}, "volume_above_measured_percent": -0.1}, {"method": "r²SCAN+D3", "program": "our DFT code", "values": {"formation energy": -0.532}, "minus_measured": {"formation energy": 0.003}, "volume_above_measured_percent": -1.9, "vCPU_hours": 0.051, "longest_run": "Our DFT code, r²SCAN+D3 single point (8 atoms, 675 k-points): 13 s on 4 vCPUs (Intel Xeon)"}, {"method": "r²SCAN+D4", "program": "our DFT code", "values": {"formation energy": -0.524}, "minus_measured": {"formation energy": 0.011}, "volume_above_measured_percent": -1.1, "vCPU_hours": 0.047, "longest_run": "Our DFT code, r²SCAN+D4 relaxation (8 atoms, 243 k-points, 5 steps): 11 s on 4 vCPUs (Intel Xeon)"}, {"method": "r²SCAN+rVV10", "program": "our DFT code", "notes": ["Its formation energy is from ω-Zr (space group P6/mmm, lower in r²SCAN+rVV10 than its usual form) and fcc Al (space group Fm-3m)."], "values": {"formation energy": -0.526, "cohesive energy": 4.83}, "minus_measured": {"formation energy": 0.009, "cohesive energy": 0.18}, "volume_above_measured_percent": -0.7, "vCPU_hours": 0.093, "longest_run": "Our DFT code, r²SCAN+rVV10 single point (8 atoms, 64 k-points, spin-polarised): 10 s on 4 vCPUs (AMD EPYC)"}, {"method": "r²SCAN-L", "program": "VASP 6.6.1", "notes": ["In our tests this functional took one or more elements, which it isn't run on, to energies that seem too low by over 0.1 eV per atom. A compound could do the same."], "values": {"formation energy": -0.511}, "minus_measured": {"formation energy": 0.024}, "volume_above_measured_percent": -1.0}, {"method": "SCAN", "program": "VASP 6.6.1", "values": {"formation energy": -0.522}, "minus_measured": {"formation energy": 0.013}, "volume_above_measured_percent": -0.5}], "hybrid functionals": [{"method": "B3LYP", "program": "our DFT code", "values": {"formation energy": -0.562}, "minus_measured": {"formation energy": -0.027}, "volume_above_measured_percent": 2.3, "vCPU_hours": 0.3, "longest_run": "Our DFT code, B3LYP relaxation (8 atoms, 72 k-points, 6 steps): 58 s on 16 vCPUs (AMD EPYC)"}, {"method": "HSE06", "program": "our DFT code", "values": {"formation energy": -0.559}, "minus_measured": {"formation energy": -0.024}, "volume_above_measured_percent": -0.2, "vCPU_hours": 0.35, "longest_run": "Our DFT code, HSE06 relaxation (8 atoms, 72 k-points, 4 steps): 69 s on 16 vCPUs (Intel Xeon)"}, {"method": "HSE06", "program": "VASP 6.6.1", "values": {"formation energy": -0.564}, "minus_measured": {"formation energy": -0.029}, "volume_above_measured_percent": -0.3}, {"method": "HSE06+D3", "program": "our DFT code", "values": {"formation energy": -0.581}, "minus_measured": {"formation energy": -0.046}, "volume_above_measured_percent": -5.0, "vCPU_hours": 1.1, "longest_run": "Our DFT code, HSE06+D3 relaxation (8 atoms, 147 k-points, 6 steps): 3.9 min on 16 vCPUs (Intel Xeon)"}, {"method": "HSEsol", "program": "our DFT code", "values": {"formation energy": -0.568}, "minus_measured": {"formation energy": -0.033}, "volume_above_measured_percent": -1.9, "vCPU_hours": 0.36, "longest_run": "Our DFT code, HSEsol relaxation (8 atoms, 72 k-points, 6 steps): 73 s on 16 vCPUs (Intel Xeon)"}, {"method": "PBE0", "program": "our DFT code", "values": {"formation energy": -0.582}, "minus_measured": {"formation energy": -0.047}, "volume_above_measured_percent": -0.4, "vCPU_hours": 0.33, "longest_run": "Our DFT code, PBE0 relaxation (8 atoms, 72 k-points, 4 steps): 67 s on 16 vCPUs (Intel Xeon)"}, {"method": "r²SCAN0", "program": "our DFT code", "values": {"formation energy": -0.595}, "minus_measured": {"formation energy": -0.06}, "volume_above_measured_percent": -1.1, "vCPU_hours": 0.37, "longest_run": "Our DFT code, r²SCAN0 relaxation (8 atoms, 72 k-points, 6 steps): 75 s on 16 vCPUs (Intel Xeon)"}, {"method": "r²SCANh", "program": "our DFT code", "values": {"formation energy": -0.556}, "minus_measured": {"formation energy": -0.021}, "volume_above_measured_percent": -0.6, "vCPU_hours": 0.45, "longest_run": "Our DFT code, r²SCANh relaxation (8 atoms, 72 k-points, 4 steps): 91 s on 16 vCPUs (Intel Xeon)"}], "the RPA": [{"method": "RPA", "program": "VASP 6.6.1", "structure_from": "r²SCAN", "qualified_as": {"formation energy": "from hcp Zr"}, "uncertainty_of_the_calculation": {"formation energy": 0.03, "cohesive energy": 0.08}, "notes": ["The RPA's orbitals, r²SCAN's and not PBEsol's, were chosen here partly because they matched measured energies and volumes slightly better, in tests that may have included this crystal."], "values": {"formation energy": -0.52, "cohesive energy": 4.42}, "minus_measured": {"formation energy": 0.02, "cohesive energy": -0.23}}]}, "without_a_value": [{"methods": ["AM05 in VASP"], "why": "It gave no result. The electrons did not reach self-consistency."}, {"methods": ["AFQMC on cohesion, on r²SCAN in our DFT code"], "why": "Our set-up doesn't run it: As it's set up here, AFQMC walks closed shells at one k-point, so it takes only an insulator without moments, and this crystal isn't one."}, {"methods": ["diffusion Monte Carlo on cohesion, on r²SCAN in our DFT code"], "why": "Our set-up doesn't run it: As it's set up here, diffusion Monte Carlo takes only an insulator without moments, and this crystal isn't one."}]}